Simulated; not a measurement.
{"formula": "ThO2", "space_group": "Fm-3m", "property": "thermal expansion", "units": {"mean linear thermal expansion": "10⁻⁶/K"}, "notes": ["The starting structure is a measured one from the Crystallography Open Database, with 3 atoms in the primitive cell.", "A method without structure_from relaxed the crystal itself. Its time sums all of its runs on this crystal, with any search of magnetic orders. A method with structure_from starts from that ground state, whose runs its time leaves out, and so does one with relaxed_again_from, which then relaxes the crystal by its own method. Runs on elements and free atoms, which many crystals share, are mostly left out too. Machines differ, so like runs' times can differ severalfold. K-points are counted before symmetry."], "notes_on_several_methods": [{"methods": "all", "note": "This first-order formula was chosen here over the full quasi-harmonic one because it matched measured expansions better, and this crystal may have been among those compared."}], "measured": [{"quantity": "mean linear thermal expansion", "value": 9.32, "conditions": "a mean over that range, from 299 to 1,273 K, by x-ray diffraction, on a polycrystal", "source": "Kempter and Elliott, The Journal of Chemical Physics, 1959"}], "calculated": {"learned potentials": [{"method": "PET-MAD, quasi-harmonic to first order, on a structure that the potential relaxed and DFT didn't", "program": "the learned potential PET-MAD", "relaxed_again_from": "r²SCAN", "calculation": "quasi-harmonic phonons in a learned potential", "values": {"mean linear thermal expansion": 9.15}, "minus_measured": {"mean linear thermal expansion": -0.17}, "vCPU_hours": 0.063, "longest_run": "The learned potential PET-MAD, relaxation, and quasi-harmonic phonons in supercells (3-atom unit cell): 40 s on 4 vCPUs (Intel Xeon)"}, {"method": "PET-OMat, quasi-harmonic to first order, on a structure that the potential relaxed and DFT didn't", "program": "the learned potential PET-OMat", "relaxed_again_from": "r²SCAN", "calculation": "quasi-harmonic phonons in a learned potential", "values": {"mean linear thermal expansion": 10.5}, "minus_measured": {"mean linear thermal expansion": 1.2}, "vCPU_hours": 0.039, "longest_run": "The learned potential PET-OMat, relaxation, and quasi-harmonic phonons in supercells (3-atom unit cell): 27 s on 4 vCPUs (Intel Xeon)"}], "GGAs": [{"method": "PBEsol, quasi-harmonic to first order, on the crystal relaxed again in that", "program": "The DFT code; the learned potential PET-MAD; the learned potential PET-OMat", "relaxed_again_from": "r²SCAN", "calculation": "quasi-harmonic phonons", "notes": ["Learned potentials only chose its wavevectors and screened its stability."], "values": {"mean linear thermal expansion": 9.11}, "minus_measured": {"mean linear thermal expansion": -0.21}, "vCPU_hours": 0.41, "longest_run": "PBEsol single point (12 atoms, 4×4×4 k-mesh): 25 s on 4 vCPUs (Intel Xeon)"}], "meta-GGAs": [{"method": "r²SCAN, quasi-harmonic to first order", "program": "The DFT code; the learned potential PET-MAD; the learned potential PET-OMat", "structure_from": "r²SCAN", "calculation": "quasi-harmonic phonons", "notes": ["Learned potentials only chose its wavevectors and screened its stability."], "values": {"mean linear thermal expansion": 9.25}, "minus_measured": {"mean linear thermal expansion": -0.07}, "vCPU_hours": 0.43, "longest_run": "r²SCAN single point (12 atoms, 60 k-points): 26 s on 4 vCPUs (Intel Xeon)"}]}, "without_a_value": [{"methods": ["quasi-harmonic phonons in a learned potential (potential: PET-OMAD), on r²SCAN"]}]}